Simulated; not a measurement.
{"formula": "CdSb", "space_group": "Pbca", "property": "formation and cohesive energy", "units": {"formation energy": "eV per atom", "cohesive energy": "eV per atom"}, "notes": ["A measured enthalpy of formation is usually for about 298 K, and from the elements in their standard states. It includes zero-point motion and the heat that the compound and its elements take up from 0 K, which a calculated formation energy leaves out.", "The measured volume is a single paper's, mostly at room temperature, and other papers' can differ from it by 1 or 2%.", "The starting structure is a measured one from the Crystallography Open Database, with 16 atoms in the primitive cell.", "A method without structure_from relaxed the crystal itself. Its time sums all of its runs on this crystal, with any search of magnetic orders. A method with structure_from starts from that ground state, whose runs its time leaves out, and so does one with relaxed_again_from, which then relaxes the crystal by its own method. Runs on elements and free atoms, which many crystals share, are mostly left out too. Machines differ, so like runs' times can differ severalfold. K-points are counted before symmetry."], "measured": [{"quantity": "enthalpy of formation", "value": -0.07, "conditions": "at 298 K, taken here to be of the form with space group Pbca", "source": "quoted by Stevanović et al., Physical Review B, 2012"}, {"quantity": "cohesive energy", "value": 2.01, "conditions": "as an enthalpy, which we made from the first enthalpy of formation above and the elements' measured enthalpies of atomisation at 298 K", "source": "for the elements, Cox et al., CODATA Key Values for Thermodynamics, 1989; Li, A Compendium of Geochemistry, 2000, Table I-2, mostly from the NBS tables of 1982", "remark": "Vibrations, and the free atoms' spin–orbit coupling, usually put such a value below the cohesive energy that is calculated without them, most of all with light or with heavy elements."}], "calculated": {"learned potentials": [{"method": "MACE-MPA-0 (a learned potential that was trained on PBE), at its own relaxed structure and not DFT's", "program": "UPET 0.3.1; MACE 0.3.16; ASE 3.30", "values": {"formation energy": -0.046}, "minus_measured": {"formation energy": 0.024}, "vCPU_hours": 0.66, "longest_run": "The learned potentials MACE-MPA-0, PET-MAD, PET-OMat and PET-OMATPES, relaxation in each (34 atoms): 84 s on 4 vCPUs (AMD EPYC)", "time_is_shared_with": ["PET-MAD", "PET-OMATPES", "PET-OMat"]}, {"method": "PET-MAD (a learned potential that was trained on r²SCAN), at its own relaxed structure and not DFT's", "program": "UPET 0.3.1; MACE 0.3.16; ASE 3.30", "values": {"formation energy": -0.11}, "minus_measured": {"formation energy": -0.04}, "vCPU_hours": 0.66, "longest_run": "The learned potentials MACE-MPA-0, PET-MAD, PET-OMat and PET-OMATPES, relaxation in each (34 atoms): 84 s on 4 vCPUs (AMD EPYC)", "time_is_shared_with": ["PET-OMATPES", "PET-OMat", "MACE-MPA-0"]}, {"method": "PET-OMat (a learned potential that was trained on PBE), at its own relaxed structure and not DFT's", "program": "UPET 0.3.1; MACE 0.3.16; ASE 3.30", "values": {"formation energy": -0.037}, "minus_measured": {"formation energy": 0.033}, "vCPU_hours": 0.66, "longest_run": "The learned potentials MACE-MPA-0, PET-MAD, PET-OMat and PET-OMATPES, relaxation in each (34 atoms): 84 s on 4 vCPUs (AMD EPYC)", "time_is_shared_with": ["PET-MAD", "PET-OMATPES", "MACE-MPA-0"]}, {"method": "PET-OMATPES (a learned potential that was trained on r²SCAN), at its own relaxed structure and not DFT's", "program": "UPET 0.3.1; MACE 0.3.16; ASE 3.30", "values": {"formation energy": -0.098}, "minus_measured": {"formation energy": -0.028}, "vCPU_hours": 0.66, "longest_run": "The learned potentials MACE-MPA-0, PET-MAD, PET-OMat and PET-OMATPES, relaxation in each (34 atoms): 84 s on 4 vCPUs (AMD EPYC)", "time_is_shared_with": ["PET-MAD", "PET-OMat", "MACE-MPA-0"]}], "the local density approximation": [{"method": "LDA", "program": "our DFT code", "notes": ["Its PAW files were made for PBE, and in tests two programs' LDA formation energies typically differed by 0.01 eV per atom, and by 0.02 in oxides."], "values": {"formation energy": -0.006}, "minus_measured": {"formation energy": 0.064}, "volume_above_measured_percent": -3.7, "vCPU_hours": 0.59, "longest_run": "Our DFT code, LDA single point with band energies (16 atoms, 54 k-points, bands at 22 k-points): 64 s on 4 vCPUs (Intel Xeon)"}], "GGAs": [{"method": "AM05", "program": "VASP 6.6.1", "values": {"formation energy": -0.019}, "minus_measured": {"formation energy": 0.051}, "volume_above_measured_percent": 0.6}, {"method": "BLYP", "program": "our DFT code", "values": {"formation energy": -0.077}, "minus_measured": {"formation energy": -0.007}, "volume_above_measured_percent": 16.3, "vCPU_hours": 1.2, "longest_run": "Our DFT code, BLYP single point (16 atoms, 72 k-points, spin-polarised, light settings): 2.7 min on 4 vCPUs (Intel Xeon)"}, {"method": "PBE", "program": "VASP 6.6.1", "values": {"formation energy": -0.047}, "minus_measured": {"formation energy": 0.023}, "volume_above_measured_percent": 6.4}, {"method": "PBE", "program": "our DFT code", "values": {"formation energy": -0.048}, "minus_measured": {"formation energy": 0.022}, "volume_above_measured_percent": 6.3, "vCPU_hours": 0.5, "longest_run": "Our DFT code, PBE single point (16 atoms, 24 k-points, spin-polarised): 68 s on 4 vCPUs (Intel Xeon)"}, {"method": "PBEsol", "program": "our DFT code", "values": {"formation energy": -0.012}, "minus_measured": {"formation energy": 0.058}, "volume_above_measured_percent": -0.3, "vCPU_hours": 0.45, "longest_run": "Our DFT code, PBEsol single point (16 atoms, 24 k-points, spin-polarised): 82 s on 4 vCPUs (Intel Xeon)"}, {"method": "PBEsol", "program": "VASP 6.6.1", "values": {"formation energy": -0.013}, "minus_measured": {"formation energy": 0.057}, "volume_above_measured_percent": -0.3}, {"method": "revPBE", "program": "our DFT code", "values": {"formation energy": -0.064}, "minus_measured": {"formation energy": 0.006}, "volume_above_measured_percent": 9.7, "vCPU_hours": 0.55, "longest_run": "Our DFT code, revPBE single point (16 atoms, 24 k-points, spin-polarised): 92 s on 4 vCPUs (Intel Xeon)"}, {"method": "RPBE", "program": "our DFT code", "values": {"formation energy": -0.072}, "minus_measured": {"formation energy": -0.002}, "volume_above_measured_percent": 11.1, "vCPU_hours": 0.76, "longest_run": "Our DFT code, RPBE single point (16 atoms, 24 k-points, spin-polarised): 1.7 min on 4 vCPUs (Intel Xeon)"}], "GGAs with dispersion forces": [{"method": "BEEF-vdW", "program": "VASP 6.6.1", "values": {"formation energy": -0.051}, "minus_measured": {"formation energy": 0.019}, "volume_above_measured_percent": 10.5}, {"method": "optB86b-vdW", "program": "VASP 6.6.1", "values": {"formation energy": -0.019}, "minus_measured": {"formation energy": 0.051}, "volume_above_measured_percent": 2.6}, {"method": "optB88-vdW", "program": "VASP 6.6.1", "values": {"formation energy": -0.04}, "minus_measured": {"formation energy": 0.03}, "volume_above_measured_percent": 5.4}, {"method": "PBE+D3", "program": "our DFT code", "values": {"formation energy": 0.001}, "minus_measured": {"formation energy": 0.071}, "volume_above_measured_percent": 0.7, "vCPU_hours": 0.65, "longest_run": "Our DFT code, PBE+D3 relaxation (16 atoms, 54 k-points, 6 steps): 68 s on 16 vCPUs (Intel Xeon)"}, {"method": "rev-vdW-DF2", "program": "VASP 6.6.1", "values": {"formation energy": -0.024}, "minus_measured": {"formation energy": 0.046}, "volume_above_measured_percent": 3.5}, {"method": "revPBE+D3", "program": "our DFT code", "values": {"formation energy": 0.031}, "minus_measured": {"formation energy": 0.101}, "volume_above_measured_percent": -1.3, "vCPU_hours": 0.65, "longest_run": "Our DFT code, revPBE+D3 single point with band energies (16 atoms, 54 k-points, bands at 29 k-points): 83 s on 4 vCPUs (Intel Xeon)"}, {"method": "rVV10", "program": "VASP 6.6.1", "values": {"formation energy": -0.033}, "minus_measured": {"formation energy": 0.037}, "volume_above_measured_percent": 8.2}, {"method": "vdW-DF-cx", "program": "VASP 6.6.1", "values": {"formation energy": -0.002}, "minus_measured": {"formation energy": 0.068}, "volume_above_measured_percent": 0.6}, {"method": "vdW-DF2", "program": "VASP 6.6.1", "values": {"formation energy": -0.049}, "minus_measured": {"formation energy": 0.021}, "volume_above_measured_percent": 20.5}, {"method": "vdW-DF3-opt2", "program": "VASP 6.6.1", "values": {"formation energy": -0.02}, "minus_measured": {"formation energy": 0.05}, "volume_above_measured_percent": 2.9}, {"method": "BEEF-vdW, with its ensemble's spread", "program": "VASP 6.6.1", "relaxed_again_from": "r²SCAN+rVV10", "uncertainty_of_the_calculation": {"formation energy": 0.05}, "values": {"formation energy": -0.052}, "minus_measured": {"formation energy": 0.018}}], "meta-GGAs": [{"method": "LAK", "program": "VASP 6.6.1", "values": {"formation energy": -0.151}, "minus_measured": {"formation energy": -0.081}, "volume_above_measured_percent": 12.6}, {"method": "MS2", "program": "VASP 6.6.1", "values": {"formation energy": -0.013}, "minus_measured": {"formation energy": 0.057}, "volume_above_measured_percent": -0.4}, {"method": "OFR2", "program": "VASP 6.6.1", "notes": ["In our tests this functional took one or more elements, which it isn't run on, to energies that seem too low by over 0.1 eV per atom. A compound could do the same."], "values": {"formation energy": -0.067}, "minus_measured": {"formation energy": 0.003}, "volume_above_measured_percent": 0.1}, {"method": "revTPSS", "program": "VASP 6.6.1", "notes": ["In our tests this functional took one or more elements, which it isn't run on, to energies that seem too low by over 0.1 eV per atom. A compound could do the same."], "values": {"formation energy": 0.014}, "minus_measured": {"formation energy": 0.084}, "volume_above_measured_percent": 0.5}, {"method": "r²SCAN", "program": "our DFT code", "values": {"formation energy": -0.107, "cohesive energy": 1.91}, "minus_measured": {"formation energy": -0.037, "cohesive energy": -0.1}, "volume_above_measured_percent": 3.3, "vCPU_hours": 1.1, "longest_run": "Our DFT code, r²SCAN relaxation (16 atoms, 54 k-points, 5 steps): 97 s on 16 vCPUs (Intel Xeon)"}, {"method": "r²SCAN", "program": "VASP 6.6.1", "values": {"formation energy": -0.109, "cohesive energy": 1.91}, "minus_measured": {"formation energy": -0.039, "cohesive energy": -0.1}, "volume_above_measured_percent": 3.5}, {"method": "r²SCAN", "program": "ABINIT 10.8.3", "values": {"formation energy": -0.111}, "minus_measured": {"formation energy": -0.041}, "volume_above_measured_percent": 3.5}, {"method": "r²SCAN+D3", "program": "our DFT code", "values": {"formation energy": -0.086}, "minus_measured": {"formation energy": -0.016}, "volume_above_measured_percent": 1.1, "vCPU_hours": 0.76, "longest_run": "Our DFT code, r²SCAN+D3 single point (16 atoms, 128 k-points): 1.8 min on 4 vCPUs (Intel Xeon)"}, {"method": "r²SCAN+D4", "program": "our DFT code", "values": {"formation energy": -0.094}, "minus_measured": {"formation energy": -0.024}, "volume_above_measured_percent": 1.8, "vCPU_hours": 0.87, "longest_run": "Our DFT code, r²SCAN+D4 relaxation (16 atoms, 54 k-points, 5 steps): 84 s on 16 vCPUs (Intel Xeon)"}, {"method": "r²SCAN+rVV10", "program": "our DFT code", "values": {"formation energy": -0.082, "cohesive energy": 2.14}, "minus_measured": {"formation energy": -0.012, "cohesive energy": 0.13}, "volume_above_measured_percent": 1.3, "vCPU_hours": 1.2, "longest_run": "Our DFT code, r²SCAN+rVV10 relaxation (16 atoms, 54 k-points, 5 steps): 2.5 min on 16 vCPUs (Intel Xeon)"}, {"method": "SCAN", "program": "VASP 6.6.1", "values": {"formation energy": -0.063}, "minus_measured": {"formation energy": 0.007}, "volume_above_measured_percent": 0.8}, {"method": "r²SCAN+rVV10, corrected for spin–orbit coupling", "program": "our DFT code", "structure_from": "r²SCAN+rVV10", "spin_orbit_shift_from": {"formation energy": "r²SCAN+rVV10+SOC in our DFT code", "cohesive energy": "r²SCAN+rVV10+SOC in our DFT code"}, "values": {"formation energy": -0.08}, "minus_measured": {"formation energy": -0.01}, "vCPU_hours": 2.3, "longest_run": "Our DFT code, r²SCAN+rVV10+SOC single point with band energies (16 atoms, 36 k-points, bands at 16 k-points): 8.7 min on 16 vCPUs (Intel Xeon)"}, {"method": "r²SCAN, corrected for spin–orbit coupling", "program": "our DFT code", "structure_from": "r²SCAN", "spin_orbit_shift_from": {"formation energy": "r²SCAN+SOC in our DFT code", "cohesive energy": "r²SCAN+SOC in our DFT code"}, "values": {"formation energy": -0.105}, "minus_measured": {"formation energy": -0.035}, "vCPU_hours": 0.64, "longest_run": "Our DFT code, r²SCAN+SOC single point with band energies (16 atoms, 36 k-points, bands at 16 k-points): 2.4 min on 16 vCPUs (Intel Xeon)"}], "hybrid functionals": [{"method": "HSE06", "program": "our DFT code", "values": {"formation energy": -0.104}, "minus_measured": {"formation energy": -0.034}, "volume_above_measured_percent": 3.3, "vCPU_hours": 9.7, "longest_run": "Our DFT code, HSE06 relaxation (16 atoms, 16 k-points, 4 steps): 20 min on 16 vCPUs (Intel Xeon)"}, {"method": "HSE06", "program": "VASP 6.6.1", "values": {"formation energy": -0.104}, "minus_measured": {"formation energy": -0.034}, "volume_above_measured_percent": 3.4}, {"method": "HSE06+D3", "program": "our DFT code", "values": {"formation energy": -0.043}, "minus_measured": {"formation energy": 0.027}, "volume_above_measured_percent": -3.0, "vCPU_hours": 8.5, "longest_run": "Our DFT code, HSE06+D3 relaxation (16 atoms, 16 k-points, 5 steps): 6.0 min on 16 vCPUs (Intel Xeon)"}, {"method": "HSEsol", "program": "our DFT code", "values": {"formation energy": -0.08}, "minus_measured": {"formation energy": -0.01}, "volume_above_measured_percent": -0.8, "vCPU_hours": 9.4, "longest_run": "Our DFT code, HSEsol relaxation (16 atoms, 16 k-points, 6 steps): 22 min on 16 vCPUs (Intel Xeon)"}, {"method": "PBE0", "program": "our DFT code", "values": {"formation energy": -0.118}, "minus_measured": {"formation energy": -0.048}, "volume_above_measured_percent": 2.9, "vCPU_hours": 7.1, "longest_run": "Our DFT code, PBE0 relaxation (16 atoms, 16 k-points, 4 steps): 6.0 min on 16 vCPUs (Intel Xeon)"}, {"method": "r²SCAN0", "program": "our DFT code", "values": {"formation energy": -0.172}, "minus_measured": {"formation energy": -0.102}, "volume_above_measured_percent": 1.7, "vCPU_hours": 9.7, "longest_run": "Our DFT code, r²SCAN0 relaxation (16 atoms, 16 k-points, 5 steps): 19 min on 16 vCPUs (Intel Xeon)"}, {"method": "r²SCANh", "program": "our DFT code", "values": {"formation energy": -0.132}, "minus_measured": {"formation energy": -0.062}, "volume_above_measured_percent": 2.7, "vCPU_hours": 8.6, "longest_run": "Our DFT code, r²SCANh relaxation (16 atoms, 16 k-points, 4 steps): 13 min on 16 vCPUs (Intel Xeon)"}, {"method": "HSE06, corrected for spin–orbit coupling", "program": "our DFT code", "structure_from": "HSE06", "spin_orbit_shift_from": {"formation energy": "r²SCAN+SOC in our DFT code"}, "values": {"formation energy": -0.102}, "minus_measured": {"formation energy": -0.032}, "vCPU_hours": 2.1, "longest_run": "Our DFT code, HSE06+SOC single point with band energies (16 atoms, 12 k-points, bands at 3 k-points): 12 min on 8 vCPUs (AMD EPYC)"}], "quantum Monte Carlo and coupled clusters": [{"method": "diffusion Monte Carlo", "program": "QMCPACK 4.4.0; Quantum ESPRESSO 7.5", "structure_from": "r²SCAN+rVV10", "uncertainty_of_the_calculation": {"cohesive energy": 0.09}, "values": {"cohesive energy": 1.81}, "minus_measured": {"cohesive energy": -0.2}}]}, "without_a_value": [{"methods": ["B3LYP in our DFT code"], "why": "It ran, and gave no value of this that we count. Its report says: Elemental Sb couldn't be calculated in B3LYP, so there is no formation energy."}, {"methods": ["r²SCAN-L in VASP"], "why": "It gave no result. The electrons did not reach self-consistency."}, {"methods": ["AFQMC on cohesion"], "why": "Our set-up doesn't run it: Its cell has over 96 electrons to be walked, which is too many for the memory that a run is given here, in the larger basis that a cohesive energy needs."}, {"methods": ["the RPA on formation and cohesion"], "why": "Our set-up doesn't run it: For the cell of this crystal, with 16 atoms in 471 Å³, one of the RPA's runs could outlast the 20 hours on 32 vCPUs that a run is given here. The time also goes by a cell's electrons and its symmetry, and is longer for a metal, a magnet or a narrow gap, which take a finer k-mesh here."}]}